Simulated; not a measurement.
{"formula": "NbB", "space_group": "Cmcm", "property": "cell", "units": {"volume": "Å³ per atom", "a": "Å", "b": "Å", "c": "Å"}, "notes": ["The measured volume is a single paper's, mostly at room temperature, and other papers' can differ from it by 1 or 2%.", "A calculated cell leaves out zero-point and thermal expansion, unless its method names them.", "The starting structure is a measured one from the Crystallography Open Database, with 4 atoms in the primitive cell.", "A method without structure_from relaxed the crystal itself. Its time sums all of its runs on this crystal, with any search of magnetic orders. A method with structure_from starts from that ground state, whose runs its time leaves out, and so does one with relaxed_again_from, which then relaxes the crystal by its own method. Runs on elements and free atoms, which many crystals share, are mostly left out too. Machines differ, so like runs' times can differ severalfold. K-points are counted before symmetry."], "measured": [{"quantity": "volume", "value": 11.39, "conditions": "at an unlisted temperature", "source": "Acta Chemica Scandinavica, 1950; COD 1511254"}, {"quantity": "a", "value": 3.298, "conditions": "at an unlisted temperature", "source": "Acta Chemica Scandinavica, 1950; COD 1511254"}, {"quantity": "b", "value": 8.724, "conditions": "at an unlisted temperature", "source": "Acta Chemica Scandinavica, 1950; COD 1511254"}, {"quantity": "c", "value": 3.166, "conditions": "at an unlisted temperature", "source": "Acta Chemica Scandinavica, 1950; COD 1511254"}], "calculated": {"the local density approximation": [{"method": "LDA", "program": "our DFT code", "values": {"volume": 11.03, "a": 3.259, "b": 8.644, "c": 3.132}, "minus_measured": {"volume": -0.36, "a": -0.039, "b": -0.08, "c": -0.034}, "volume_above_measured_percent": -3.1, "vCPU_hours": 0.087, "longest_run": "Our DFT code, LDA relaxation (4 atoms, 4,800 k-points, 7 steps): 13 s on 16 vCPUs (AMD EPYC)"}], "GGAs": [{"method": "AM05", "program": "VASP 6.6.1", "values": {"volume": 11.18, "a": 3.272, "b": 8.678, "c": 3.149}, "minus_measured": {"volume": -0.21, "a": -0.026, "b": -0.046, "c": -0.017}, "volume_above_measured_percent": -1.8}, {"method": "BLYP", "program": "our DFT code", "values": {"volume": 11.84, "a": 3.35, "b": 8.863, "c": 3.191}, "minus_measured": {"volume": 0.45, "a": 0.052, "b": 0.139, "c": 0.025}, "volume_above_measured_percent": 4.0, "vCPU_hours": 0.13, "longest_run": "Our DFT code, BLYP relaxation (4 atoms, 4,500 k-points, 7 steps): 21 s on 16 vCPUs (Intel Xeon)"}, {"method": "PBE", "program": "our DFT code", "values": {"volume": 11.47, "a": 3.306, "b": 8.758, "c": 3.17}, "minus_measured": {"volume": 0.08, "a": 0.008, "b": 0.034, "c": 0.004}, "volume_above_measured_percent": 0.8, "vCPU_hours": 0.098, "longest_run": "Our DFT code, PBE relaxation (4 atoms, 4,400 k-points, 7 steps): 16 s on 16 vCPUs (AMD EPYC)"}, {"method": "PBEsol", "program": "our DFT code", "values": {"volume": 11.22, "a": 3.277, "b": 8.69, "c": 3.152}, "minus_measured": {"volume": -0.17, "a": -0.021, "b": -0.034, "c": -0.014}, "volume_above_measured_percent": -1.4, "vCPU_hours": 0.097, "longest_run": "Our DFT code, PBEsol relaxation (4 atoms, 4,480 k-points, 5 steps): 15 s on 16 vCPUs (AMD EPYC)"}, {"method": "revPBE", "program": "our DFT code", "values": {"volume": 11.59, "a": 3.315, "b": 8.787, "c": 3.182}, "minus_measured": {"volume": 0.2, "a": 0.017, "b": 0.063, "c": 0.016}, "volume_above_measured_percent": 1.8, "vCPU_hours": 0.09, "longest_run": "Our DFT code, revPBE relaxation (4 atoms, 4,500 k-points, 6 steps): 12 s on 16 vCPUs (AMD EPYC)"}, {"method": "RPBE", "program": "our DFT code", "values": {"volume": 11.63, "a": 3.319, "b": 8.797, "c": 3.186}, "minus_measured": {"volume": 0.24, "a": 0.021, "b": 0.073, "c": 0.02}, "volume_above_measured_percent": 2.1, "vCPU_hours": 0.12, "longest_run": "Our DFT code, RPBE relaxation (4 atoms, 4,500 k-points, 6 steps): 18 s on 16 vCPUs (Intel Xeon)"}], "GGAs with dispersion forces": [{"method": "BEEF-vdW", "program": "VASP 6.6.1", "values": {"volume": 11.48, "a": 3.306, "b": 8.758, "c": 3.171}, "minus_measured": {"volume": 0.09, "a": 0.008, "b": 0.034, "c": 0.005}, "volume_above_measured_percent": 0.8}, {"method": "optB86b-vdW", "program": "VASP 6.6.1", "values": {"volume": 11.39, "a": 3.297, "b": 8.731, "c": 3.165}, "minus_measured": {"volume": 0.0, "a": -0.001, "b": 0.007, "c": -0.001}, "volume_above_measured_percent": 0.0}, {"method": "optB88-vdW", "program": "VASP 6.6.1", "values": {"volume": 11.51, "a": 3.314, "b": 8.764, "c": 3.171}, "minus_measured": {"volume": 0.12, "a": 0.016, "b": 0.04, "c": 0.005}, "volume_above_measured_percent": 1.1}, {"method": "PBE+D3", "program": "our DFT code", "values": {"volume": 11.15, "a": 3.273, "b": 8.674, "c": 3.142}, "minus_measured": {"volume": -0.24, "a": -0.025, "b": -0.05, "c": -0.024}, "volume_above_measured_percent": -2.1, "vCPU_hours": 0.096, "longest_run": "Our DFT code, PBE+D3 relaxation (4 atoms, 4,480 k-points, 5 steps): 14 s on 16 vCPUs (AMD EPYC)"}, {"method": "rev-vdW-DF2", "program": "VASP 6.6.1", "values": {"volume": 11.38, "a": 3.297, "b": 8.731, "c": 3.163}, "minus_measured": {"volume": -0.01, "a": -0.001, "b": 0.007, "c": -0.003}, "volume_above_measured_percent": 0.0}, {"method": "revPBE+D3", "program": "our DFT code", "values": {"volume": 10.97, "a": 3.256, "b": 8.624, "c": 3.126}, "minus_measured": {"volume": -0.42, "a": -0.042, "b": -0.1, "c": -0.04}, "volume_above_measured_percent": -3.6, "vCPU_hours": 0.099, "longest_run": "Our DFT code, revPBE+D3 relaxation (4 atoms, 864 k-points, 8 steps): 17 s on 4 vCPUs (Intel Xeon)"}, {"method": "rVV10", "program": "VASP 6.6.1", "values": {"volume": 11.62, "a": 3.32, "b": 8.806, "c": 3.18}, "minus_measured": {"volume": 0.23, "a": 0.022, "b": 0.082, "c": 0.014}, "volume_above_measured_percent": 2.1}, {"method": "vdW-DF-cx", "program": "VASP 6.6.1", "values": {"volume": 11.32, "a": 3.289, "b": 8.707, "c": 3.161}, "minus_measured": {"volume": -0.07, "a": -0.009, "b": -0.017, "c": -0.005}, "volume_above_measured_percent": -0.6}, {"method": "vdW-DF2", "program": "VASP 6.6.1", "values": {"volume": 11.97, "a": 3.362, "b": 8.904, "c": 3.199}, "minus_measured": {"volume": 0.58, "a": 0.064, "b": 0.18, "c": 0.033}, "volume_above_measured_percent": 5.1}, {"method": "vdW-DF3-opt2", "program": "VASP 6.6.1", "values": {"volume": 11.35, "a": 3.294, "b": 8.724, "c": 3.161}, "minus_measured": {"volume": -0.04, "a": -0.004, "b": 0.0, "c": -0.005}, "volume_above_measured_percent": -0.3}], "meta-GGAs": [{"method": "LAK", "program": "VASP 6.6.1", "values": {"volume": 11.7, "a": 3.329, "b": 8.825, "c": 3.185}, "minus_measured": {"volume": 0.31, "a": 0.031, "b": 0.101, "c": 0.019}, "volume_above_measured_percent": 2.7}, {"method": "MS2", "program": "VASP 6.6.1", "values": {"volume": 11.32, "a": 3.301, "b": 8.708, "c": 3.15}, "minus_measured": {"volume": -0.07, "a": 0.003, "b": -0.016, "c": -0.016}, "volume_above_measured_percent": -0.6}, {"method": "revTPSS", "program": "VASP 6.6.1", "values": {"volume": 11.29, "a": 3.285, "b": 8.707, "c": 3.158}, "minus_measured": {"volume": -0.1, "a": -0.013, "b": -0.017, "c": -0.008}, "volume_above_measured_percent": -0.8}, {"method": "r²SCAN", "program": "our DFT code", "values": {"volume": 11.42, "a": 3.299, "b": 8.744, "c": 3.166}, "minus_measured": {"volume": 0.03, "a": 0.001, "b": 0.02, "c": 0.0}, "volume_above_measured_percent": 0.3, "vCPU_hours": 0.17, "longest_run": "Our DFT code, r²SCAN relaxation (4 atoms, 864 k-points, 6 steps): 23 s on 4 vCPUs (Intel Xeon)"}, {"method": "r²SCAN", "program": "VASP 6.6.1", "values": {"volume": 11.42, "a": 3.3, "b": 8.744, "c": 3.167}, "minus_measured": {"volume": 0.03, "a": 0.002, "b": 0.02, "c": 0.001}, "volume_above_measured_percent": 0.3}, {"method": "r²SCAN+D3", "program": "our DFT code", "values": {"volume": 11.27, "a": 3.284, "b": 8.707, "c": 3.154}, "minus_measured": {"volume": -0.12, "a": -0.014, "b": -0.017, "c": -0.012}, "volume_above_measured_percent": -1.0, "vCPU_hours": 0.18, "longest_run": "Our DFT code, r²SCAN+D3 relaxation (4 atoms, 864 k-points, 8 steps): 28 s on 4 vCPUs (Intel Xeon)"}, {"method": "r²SCAN+D4", "program": "our DFT code", "values": {"volume": 11.33, "a": 3.29, "b": 8.718, "c": 3.162}, "minus_measured": {"volume": -0.06, "a": -0.008, "b": -0.006, "c": -0.004}, "volume_above_measured_percent": -0.4, "vCPU_hours": 0.18, "longest_run": "Our DFT code, r²SCAN+D4 relaxation (4 atoms, 4,480 k-points, 6 steps): 27 s on 16 vCPUs (Intel Xeon)"}, {"method": "r²SCAN+rVV10", "program": "our DFT code", "values": {"volume": 11.36, "a": 3.294, "b": 8.729, "c": 3.162}, "minus_measured": {"volume": -0.03, "a": -0.004, "b": 0.005, "c": -0.004}, "volume_above_measured_percent": -0.2, "vCPU_hours": 0.18, "longest_run": "Our DFT code, r²SCAN+rVV10 relaxation (4 atoms, 4,400 k-points, 7 steps): 26 s on 16 vCPUs (AMD EPYC)"}, {"method": "SCAN", "program": "VASP 6.6.1", "values": {"volume": 11.39, "a": 3.301, "b": 8.732, "c": 3.16}, "minus_measured": {"volume": 0.0, "a": 0.003, "b": 0.008, "c": -0.006}, "volume_above_measured_percent": 0.0}], "hybrid functionals": [{"method": "B3LYP", "program": "our DFT code", "values": {"volume": 11.57, "a": 3.317, "b": 8.785, "c": 3.176}, "minus_measured": {"volume": 0.18, "a": 0.019, "b": 0.061, "c": 0.01}, "volume_above_measured_percent": 1.6, "vCPU_hours": 2.2, "longest_run": "Our DFT code, B3LYP relaxation (4 atoms, 600 k-points, 6 steps): 3.7 min on 16 vCPUs (Intel Xeon)"}, {"method": "HSE06", "program": "our DFT code", "values": {"volume": 11.26, "a": 3.279, "b": 8.701, "c": 3.158}, "minus_measured": {"volume": -0.13, "a": -0.019, "b": -0.023, "c": -0.008}, "volume_above_measured_percent": -1.1, "vCPU_hours": 1.6, "longest_run": "Our DFT code, HSE06 relaxation (4 atoms, 600 k-points, 6 steps): 2.5 min on 16 vCPUs (AMD EPYC)"}, {"method": "HSE06+D3", "program": "our DFT code", "values": {"volume": 10.87, "a": 3.24, "b": 8.6, "c": 3.122}, "minus_measured": {"volume": -0.52, "a": -0.058, "b": -0.124, "c": -0.044}, "volume_above_measured_percent": -4.5, "vCPU_hours": 1.8, "longest_run": "Our DFT code, HSE06+D3 relaxation (4 atoms, 600 k-points, 7 steps): 3.0 min on 16 vCPUs (Intel Xeon)"}, {"method": "HSEsol", "program": "our DFT code", "values": {"volume": 11.11, "a": 3.263, "b": 8.66, "c": 3.146}, "minus_measured": {"volume": -0.28, "a": -0.035, "b": -0.064, "c": -0.02}, "volume_above_measured_percent": -2.4, "vCPU_hours": 1.7, "longest_run": "Our DFT code, HSEsol relaxation (4 atoms, 600 k-points, 6 steps): 3.2 min on 16 vCPUs (Intel Xeon)"}, {"method": "PBE0", "program": "our DFT code", "values": {"volume": 11.26, "a": 3.278, "b": 8.706, "c": 3.157}, "minus_measured": {"volume": -0.13, "a": -0.02, "b": -0.018, "c": -0.009}, "volume_above_measured_percent": -1.1, "vCPU_hours": 1.8, "longest_run": "Our DFT code, PBE0 relaxation (4 atoms, 600 k-points, 6 steps): 2.7 min on 16 vCPUs (Intel Xeon)"}, {"method": "r²SCAN0", "program": "our DFT code", "values": {"volume": 11.25, "a": 3.277, "b": 8.699, "c": 3.157}, "minus_measured": {"volume": -0.14, "a": -0.021, "b": -0.025, "c": -0.009}, "volume_above_measured_percent": -1.2, "vCPU_hours": 2.4, "longest_run": "Our DFT code, r²SCAN0 relaxation (4 atoms, 600 k-points, 6 steps): 3.9 min on 16 vCPUs (Intel Xeon)"}, {"method": "r²SCANh", "program": "our DFT code", "values": {"volume": 11.35, "a": 3.286, "b": 8.729, "c": 3.164}, "minus_measured": {"volume": -0.04, "a": -0.012, "b": 0.005, "c": -0.002}, "volume_above_measured_percent": -0.4, "vCPU_hours": 1.6, "longest_run": "Our DFT code, r²SCANh single point (4 atoms, 600 k-points, spin-polarised): 1.9 min on 16 vCPUs (Intel Xeon)"}]}, "without_a_value": [{"methods": ["OFR2 in VASP"], "why": "Our set-up doesn't run it."}]}